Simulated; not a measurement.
{"formula": "TbVO4", "space_group": "I4_1/amd", "property": "cell", "units": {"volume": "Å³ per atom", "a": "Å", "c": "Å"}, "notes": ["The measured volume is a single paper's, mostly at room temperature, and other papers' can differ from it by 1 or 2%.", "A calculated cell leaves out zero-point and thermal expansion, unless its method names them.", "The starting structure is a measured one from the Crystallography Open Database, with 12 atoms in the primitive cell.", "Our PAW files hold the 4f electrons of Tb in the core, as those of a trivalent ion, so its 4f moments and levels are left out unless a method treats that shell by name.", "The ground states with a U are in PBE+U (U = 2.4 eV on V).", "A method without structure_from relaxed the crystal itself. Its time sums all of its runs on this crystal, with any search of magnetic orders. A method with structure_from starts from that ground state, whose runs its time leaves out, and so does one with relaxed_again_from, which then relaxes the crystal by its own method. Runs on elements and free atoms, which many crystals share, are mostly left out too. Machines differ, so like runs' times can differ severalfold. K-points are counted before symmetry."], "measured": [{"quantity": "volume", "value": 13.58, "conditions": "at an unlisted temperature", "source": "Fuess and Kallel, Journal of Solid State Chemistry 5, 11, 1972; COD 1526059"}, {"quantity": "a", "value": 7.177, "conditions": "at an unlisted temperature", "source": "Fuess and Kallel, Journal of Solid State Chemistry 5, 11, 1972; COD 1526059"}, {"quantity": "c", "value": 6.329, "conditions": "at an unlisted temperature", "source": "Fuess and Kallel, Journal of Solid State Chemistry 5, 11, 1972; COD 1526059"}], "calculated": {"the local density approximation": [{"method": "LDA", "program": "our DFT code", "values": {"volume": 12.89, "a": 7.067, "c": 6.195}, "minus_measured": {"volume": -0.69, "a": -0.11, "c": -0.134}, "volume_above_measured_percent": -5.1, "vCPU_hours": 0.042, "longest_run": "Our DFT code, LDA single point (12 atoms, 4×4×4 k-mesh, spin-polarised): 13 s on 4 vCPUs (Intel Xeon)"}], "GGAs": [{"method": "AM05", "program": "VASP 6.6.1", "values": {"volume": 13.34, "a": 7.157, "c": 6.252}, "minus_measured": {"volume": -0.24, "a": -0.02, "c": -0.077}, "volume_above_measured_percent": -1.8}, {"method": "BLYP", "program": "our DFT code", "values": {"volume": 14.16, "a": 7.291, "c": 6.395}, "minus_measured": {"volume": 0.58, "a": 0.114, "c": 0.066}, "volume_above_measured_percent": 4.3, "vCPU_hours": 0.082, "longest_run": "Our DFT code, BLYP relaxation (12 atoms, 4×4×4 k-mesh, 6 steps): 31 s on 4 vCPUs (Intel Xeon)"}, {"method": "PBE", "program": "our DFT code", "values": {"volume": 13.77, "a": 7.228, "c": 6.327}, "minus_measured": {"volume": 0.19, "a": 0.051, "c": -0.002}, "volume_above_measured_percent": 1.4, "vCPU_hours": 0.049, "longest_run": "Our DFT code, PBE relaxation (12 atoms, 4×4×4 k-mesh, 6 steps): 18 s on 4 vCPUs (AMD EPYC)"}, {"method": "PBEsol", "program": "our DFT code", "values": {"volume": 13.28, "a": 7.141, "c": 6.25}, "minus_measured": {"volume": -0.3, "a": -0.036, "c": -0.079}, "volume_above_measured_percent": -2.2, "vCPU_hours": 0.06, "longest_run": "Our DFT code, PBEsol relaxation (12 atoms, 4×4×4 k-mesh, 6 steps): 31 s on 4 vCPUs (Intel Xeon)"}, {"method": "revPBE", "program": "our DFT code", "values": {"volume": 14.07, "a": 7.287, "c": 6.362}, "minus_measured": {"volume": 0.49, "a": 0.11, "c": 0.033}, "volume_above_measured_percent": 3.6, "vCPU_hours": 0.052, "longest_run": "Our DFT code, revPBE single point (12 atoms, 4×4×4 k-mesh, spin-polarised): 16 s on 4 vCPUs (Intel Xeon)"}, {"method": "RPBE", "program": "our DFT code", "values": {"volume": 14.19, "a": 7.309, "c": 6.375}, "minus_measured": {"volume": 0.61, "a": 0.132, "c": 0.046}, "volume_above_measured_percent": 4.5, "vCPU_hours": 0.044, "longest_run": "Our DFT code, RPBE single point (12 atoms, 4×4×4 k-mesh, spin-polarised): 15 s on 4 vCPUs (Intel Xeon)"}, {"method": "PBEsol, at 300 K with vibrations, on the crystal relaxed again in that", "program": "Our DFT code; the learned potential PET-OMat; the learned potential PET-MAD", "relaxed_again_from": "r²SCAN", "calculation": "quasi-harmonic phonons", "caution": "Some of these results are doubtful; see the notes after them.", "values": {"volume": 13.37}, "details": {"volume": "and 13.28 without them"}, "minus_measured": {"volume": -0.21}, "vCPU_hours": 3.8, "longest_run": "Our DFT code, PBEsol single point (24 atoms, 60 k-points): 56 s on 4 vCPUs (Intel Xeon)", "notes_on_the_results": {"notes": ["In DFT the crystal is stable at the wavevectors that were calculated, at the volume that it has at rest. But in the learned potential PET-OMat, which relaxes the structure in place of DFT, the crystal has an imaginary mode of 36i cm⁻¹ at rest or under a slight strain."]}}], "GGAs with dispersion forces": [{"method": "BEEF-vdW", "program": "VASP 6.6.1", "values": {"volume": 13.94, "a": 7.251, "c": 6.361}, "minus_measured": {"volume": 0.36, "a": 0.074, "c": 0.032}, "volume_above_measured_percent": 2.6}, {"method": "optB86b-vdW", "program": "VASP 6.6.1", "values": {"volume": 13.48, "a": 7.166, "c": 6.299}, "minus_measured": {"volume": -0.1, "a": -0.011, "c": -0.03}, "volume_above_measured_percent": -0.8}, {"method": "optB88-vdW", "program": "VASP 6.6.1", "values": {"volume": 13.59, "a": 7.183, "c": 6.324}, "minus_measured": {"volume": 0.01, "a": 0.006, "c": -0.005}, "volume_above_measured_percent": 0.1}, {"method": "PBE+D3", "program": "our DFT code", "values": {"volume": 13.52, "a": 7.175, "c": 6.305}, "minus_measured": {"volume": -0.06, "a": -0.002, "c": -0.024}, "volume_above_measured_percent": -0.4, "vCPU_hours": 0.087, "longest_run": "Our DFT code, PBE+D3 relaxation (12 atoms, 4×4×4 k-mesh, 8 steps): 40 s on 4 vCPUs (Intel Xeon)"}, {"method": "rev-vdW-DF2", "program": "VASP 6.6.1", "values": {"volume": 13.51, "a": 7.172, "c": 6.304}, "minus_measured": {"volume": -0.07, "a": -0.005, "c": -0.025}, "volume_above_measured_percent": -0.5}, {"method": "revPBE+D3", "program": "our DFT code", "values": {"volume": 13.57, "a": 7.179, "c": 6.32}, "minus_measured": {"volume": -0.01, "a": 0.002, "c": -0.009}, "volume_above_measured_percent": -0.1, "vCPU_hours": 0.088, "longest_run": "Our DFT code, revPBE+D3 relaxation (12 atoms, 4×4×4 k-mesh, 7 steps): 36 s on 4 vCPUs (Intel Xeon)"}, {"method": "rVV10", "program": "VASP 6.6.1", "values": {"volume": 13.84, "a": 7.22, "c": 6.373}, "minus_measured": {"volume": 0.26, "a": 0.043, "c": 0.044}, "volume_above_measured_percent": 1.9}, {"method": "vdW-DF-cx", "program": "VASP 6.6.1", "values": {"volume": 13.38, "a": 7.152, "c": 6.277}, "minus_measured": {"volume": -0.2, "a": -0.025, "c": -0.052}, "volume_above_measured_percent": -1.5}, {"method": "vdW-DF2", "program": "VASP 6.6.1", "values": {"volume": 14.35, "a": 7.302, "c": 6.46}, "minus_measured": {"volume": 0.77, "a": 0.125, "c": 0.131}, "volume_above_measured_percent": 5.7}, {"method": "vdW-DF3-opt2", "program": "VASP 6.6.1", "values": {"volume": 13.45, "a": 7.16, "c": 6.295}, "minus_measured": {"volume": -0.13, "a": -0.017, "c": -0.034}, "volume_above_measured_percent": -1.0}], "meta-GGAs": [{"method": "LAK", "program": "VASP 6.6.1", "values": {"volume": 13.68, "a": 7.188, "c": 6.355}, "minus_measured": {"volume": 0.1, "a": 0.011, "c": 0.026}, "volume_above_measured_percent": 0.7}, {"method": "MS2", "program": "VASP 6.6.1", "values": {"volume": 13.32, "a": 7.142, "c": 6.27}, "minus_measured": {"volume": -0.26, "a": -0.035, "c": -0.059}, "volume_above_measured_percent": -1.9}, {"method": "revTPSS", "program": "VASP 6.6.1", "values": {"volume": 13.54, "a": 7.186, "c": 6.294}, "minus_measured": {"volume": -0.04, "a": 0.009, "c": -0.035}, "volume_above_measured_percent": -0.3}, {"method": "r²SCAN", "program": "our DFT code", "values": {"volume": 13.43, "a": 7.157, "c": 6.291}, "minus_measured": {"volume": -0.15, "a": -0.02, "c": -0.038}, "volume_above_measured_percent": -1.1, "vCPU_hours": 0.049, "longest_run": "Our DFT code, r²SCAN single point (12 atoms, 256 k-points): 10 s on 4 vCPUs (Intel Xeon 6975P-C)"}, {"method": "r²SCAN", "program": "VASP 6.6.1", "values": {"volume": 13.43, "a": 7.155, "c": 6.295}, "minus_measured": {"volume": -0.15, "a": -0.022, "c": -0.034}, "volume_above_measured_percent": -1.2}, {"method": "r²SCAN+D3", "program": "our DFT code", "values": {"volume": 13.32, "a": 7.135, "c": 6.281}, "minus_measured": {"volume": -0.26, "a": -0.042, "c": -0.048}, "volume_above_measured_percent": -1.9, "vCPU_hours": 0.058, "longest_run": "Our DFT code, r²SCAN+D3 single point with band energies (12 atoms, 4×4×4 k-mesh, bands at 9 k-points): 15 s on 4 vCPUs (Intel Xeon)"}, {"method": "r²SCAN+D4", "program": "our DFT code", "values": {"volume": 13.34, "a": 7.138, "c": 6.283}, "minus_measured": {"volume": -0.24, "a": -0.039, "c": -0.046}, "volume_above_measured_percent": -1.8, "vCPU_hours": 0.046, "longest_run": "Our DFT code, r²SCAN+D4 relaxation (12 atoms, 4×4×4 k-mesh, 6 steps): 8 s on 4 vCPUs (AMD EPYC)"}, {"method": "r²SCAN+rVV10", "program": "our DFT code", "values": {"volume": 13.3, "a": 7.13, "c": 6.281}, "minus_measured": {"volume": -0.28, "a": -0.047, "c": -0.048}, "volume_above_measured_percent": -2.0, "vCPU_hours": 0.084, "longest_run": "Our DFT code, r²SCAN+rVV10 relaxation (12 atoms, 4×4×4 k-mesh, 6 steps): 24 s on 4 vCPUs (Intel Xeon)"}, {"method": "SCAN", "program": "VASP 6.6.1", "values": {"volume": 13.26, "a": 7.121, "c": 6.277}, "minus_measured": {"volume": -0.32, "a": -0.056, "c": -0.052}, "volume_above_measured_percent": -2.3}, {"method": "r²SCAN, at 300 K with vibrations", "program": "Our DFT code; the learned potential PET-OMat; the learned potential PET-MAD", "structure_from": "r²SCAN", "calculation": "quasi-harmonic phonons", "caution": "Some of these results are doubtful; see the notes after them.", "values": {"volume": 13.51}, "details": {"volume": "and 13.43 without them"}, "minus_measured": {"volume": -0.07}, "vCPU_hours": 5.8, "longest_run": "Our DFT code, r²SCAN single point (48 atoms, 3×3×3 k-mesh): 65 s on 16 vCPUs (Intel Xeon)", "notes_on_the_results": {"notes": ["In DFT the crystal is stable at the wavevectors that were calculated, at the volume that it has at rest. But in the learned potential PET-OMat, which relaxes the structure in place of DFT, the crystal has an imaginary mode of 36i cm⁻¹ at rest or under a slight strain."]}}], "functionals with a Hubbard U": [{"method": "PBE+U", "program": "our DFT code", "values": {"volume": 13.79, "a": 7.227, "c": 6.337}, "minus_measured": {"volume": 0.21, "a": 0.05, "c": 0.008}, "volume_above_measured_percent": 1.5, "vCPU_hours": 0.057, "longest_run": "Our DFT code, PBE+U relaxation (12 atoms, 4×4×4 k-mesh, 7 steps): 18 s on 4 vCPUs (AMD EPYC)"}], "hybrid functionals": [{"method": "B3LYP", "program": "our DFT code", "values": {"volume": 13.75, "a": 7.216, "c": 6.339}, "minus_measured": {"volume": 0.17, "a": 0.039, "c": 0.01}, "volume_above_measured_percent": 1.3, "vCPU_hours": 0.37, "longest_run": "Our DFT code, B3LYP relaxation (12 atoms, 3×3×3 k-mesh, 5 steps): 51 s on 16 vCPUs (AMD EPYC)"}, {"method": "HSE06", "program": "our DFT code", "values": {"volume": 13.41, "a": 7.161, "c": 6.276}, "minus_measured": {"volume": -0.17, "a": -0.016, "c": -0.053}, "volume_above_measured_percent": -1.3, "vCPU_hours": 0.48, "longest_run": "Our DFT code, HSE06 relaxation (12 atoms, 3×3×3 k-mesh, 5 steps): 69 s on 16 vCPUs (AMD EPYC)"}, {"method": "HSE06+D3", "program": "our DFT code", "values": {"volume": 13.12, "a": 7.1, "c": 6.246}, "minus_measured": {"volume": -0.46, "a": -0.077, "c": -0.083}, "volume_above_measured_percent": -3.4, "vCPU_hours": 0.61, "longest_run": "Our DFT code, HSE06+D3 relaxation (12 atoms, 3×3×3 k-mesh, 5 steps): 78 s on 16 vCPUs (Intel Xeon)"}, {"method": "HSEsol", "program": "our DFT code", "values": {"volume": 13.07, "a": 7.099, "c": 6.225}, "minus_measured": {"volume": -0.51, "a": -0.078, "c": -0.104}, "volume_above_measured_percent": -3.7, "vCPU_hours": 0.62, "longest_run": "Our DFT code, HSEsol relaxation (12 atoms, 3×3×3 k-mesh, 6 steps): 1.7 min on 16 vCPUs (AMD EPYC)"}, {"method": "PBE0", "program": "our DFT code", "values": {"volume": 13.4, "a": 7.159, "c": 6.276}, "minus_measured": {"volume": -0.18, "a": -0.018, "c": -0.053}, "volume_above_measured_percent": -1.3, "vCPU_hours": 0.43, "longest_run": "Our DFT code, PBE0 relaxation (12 atoms, 3×3×3 k-mesh, 5 steps): 66 s on 16 vCPUs (AMD EPYC)"}, {"method": "r²SCAN0", "program": "our DFT code", "values": {"volume": 13.22, "a": 7.118, "c": 6.262}, "minus_measured": {"volume": -0.36, "a": -0.059, "c": -0.067}, "volume_above_measured_percent": -2.7, "vCPU_hours": 0.65, "longest_run": "Our DFT code, r²SCAN0 relaxation (12 atoms, 3×3×3 k-mesh, 6 steps): 1.7 min on 16 vCPUs (Intel Xeon)"}, {"method": "r²SCANh", "program": "our DFT code", "values": {"volume": 13.34, "a": 7.14, "c": 6.278}, "minus_measured": {"volume": -0.24, "a": -0.037, "c": -0.051}, "volume_above_measured_percent": -1.8, "vCPU_hours": 0.35, "longest_run": "Our DFT code, r²SCANh relaxation (12 atoms, 3×3×3 k-mesh, 5 steps): 47 s on 16 vCPUs (AMD EPYC)"}]}, "without_a_value": [{"methods": ["OFR2 in VASP"], "why": "Our set-up doesn't run it."}, {"methods": ["AFQMC on the volume, on r²SCAN in our DFT code"], "why": "Our set-up doesn't run it: AFQMC isn't set up for Tb, for want of an atomic dataset with which its Hartree–Fock and RPA parts are known to be sound."}]}